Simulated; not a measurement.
{"formula": "PdCrO2", "space_group": "R-3m", "property": "Sommerfeld coefficient", "units": {"Sommerfeld coefficient": "mJ/(mol K²)"}, "notes": ["A measured coefficient includes the enhancement of the electrons' mass by phonons and by spin fluctuations.", "A value from a ground state's bands leaves out spin–orbit coupling.", "The starting structure is a calculated one from the Materials Project, with 4 atoms in the primitive cell.", "The ground states with a U are in r²SCAN+U (U = 1 eV on Cr) and PBE+U (U = 2.8 eV on Cr).", "Each ground state has the lowest of a few collinear magnetic orders, which needn't be the real crystal's.", "A method without structure_from relaxed the crystal itself. Its time sums all of its runs on this crystal, with any search of magnetic orders. A method with structure_from starts from that ground state, whose runs its time leaves out, and so does one with relaxed_again_from, which then relaxes the crystal by its own method. Runs on elements and free atoms, which many crystals share, are mostly left out too. Machines differ, so like runs' times can differ severalfold. K-points are counted before symmetry."], "notes_on_several_methods": [{"methods": ["LDA's bands alone, averaged over about 0.1 eV", "AM05's bands alone, averaged over about 0.1 eV", "BLYP's bands alone, averaged over about 0.1 eV", "PBE's bands alone, averaged over about 0.1 eV", "PBEsol's bands alone, averaged over about 0.1 eV", "revPBE's bands alone, averaged over about 0.1 eV", "RPBE's bands alone, averaged over about 0.1 eV", "BEEF-vdW's bands alone, averaged over about 0.1 eV", "optB86b-vdW's bands alone, averaged over about 0.1 eV", "optB88-vdW's bands alone, averaged over about 0.1 eV", "PBE+D3's bands alone, averaged over about 0.1 eV", "rev-vdW-DF2's bands alone, averaged over about 0.1 eV", "revPBE+D3's bands alone, averaged over about 0.1 eV", "rVV10's bands alone, averaged over about 0.1 eV", "vdW-DF-cx's bands alone, averaged over about 0.1 eV", "vdW-DF2's bands alone, averaged over about 0.1 eV", "vdW-DF3-opt2's bands alone, averaged over about 0.1 eV", "LAK's bands alone, averaged over about 0.1 eV", "MS2's bands alone, averaged over about 0.1 eV", "revTPSS's bands alone, averaged over about 0.1 eV", "r²SCAN's bands alone, averaged over about 0.1 eV", "r²SCAN+D3's bands alone, averaged over about 0.1 eV", "r²SCAN+D4's bands alone, averaged over about 0.1 eV", "r²SCAN+rVV10's bands alone, averaged over about 0.1 eV", "SCAN's bands alone, averaged over about 0.1 eV"], "note": "The ground state's runs didn't search the filling of the open d or f shell, so a state of lower energy, perhaps with a gap, may have been missed."}], "measured": [{"quantity": "Sommerfeld coefficient", "value": 1.4, "conditions": "give or take 0.2, in the antiferromagnetic state, from 0.35 to 4 K, by heat capacity, on a polycrystal", "source": "Takatsu et al., arXiv:0903.5206, 2009"}], "calculated": {"the local density approximation": [{"method": "LDA's bands alone, averaged over about 0.1 eV", "program": "our DFT code", "qualified_as": {"Sommerfeld coefficient": "in its own antiferromagnetic order"}, "values": {"Sommerfeld coefficient": 1.48}, "minus_measured": {"Sommerfeld coefficient": 0.08}, "magnetic_order": "antiferromagnetic", "vCPU_hours": 1.4, "longest_run": "Our DFT code, LDA single point with band energies (16 atoms, 1,568 k-points, bands at 387 k-points, spin-polarised): 34 s on 16 vCPUs (AMD EPYC)"}], "GGAs": [{"method": "AM05's bands alone, averaged over about 0.1 eV", "program": "VASP 6.6.1", "qualified_as": {"Sommerfeld coefficient": "in its own antiferromagnetic order"}, "values": {"Sommerfeld coefficient": 1.42}, "minus_measured": {"Sommerfeld coefficient": 0.02}, "magnetic_order": "antiferromagnetic"}, {"method": "BLYP's bands alone, averaged over about 0.1 eV", "program": "our DFT code", "qualified_as": {"Sommerfeld coefficient": "in its own antiferromagnetic order"}, "values": {"Sommerfeld coefficient": 1.62}, "minus_measured": {"Sommerfeld coefficient": 0.22}, "magnetic_order": "antiferromagnetic", "vCPU_hours": 1.5, "longest_run": "Our DFT code, BLYP single point with band energies (16 atoms, 1,568 k-points, bands at 348 k-points, spin-polarised): 63 s on 16 vCPUs (AMD EPYC)"}, {"method": "PBE's bands alone, averaged over about 0.1 eV", "program": "our DFT code", "qualified_as": {"Sommerfeld coefficient": "in its own antiferromagnetic order"}, "values": {"Sommerfeld coefficient": 1.51}, "minus_measured": {"Sommerfeld coefficient": 0.11}, "magnetic_order": "antiferromagnetic", "vCPU_hours": 1.5, "longest_run": "Our DFT code, PBE single point with band energies (16 atoms, 1,568 k-points, bands at 344 k-points, spin-polarised): 62 s on 16 vCPUs (AMD EPYC)"}, {"method": "PBEsol's bands alone, averaged over about 0.1 eV", "program": "our DFT code", "qualified_as": {"Sommerfeld coefficient": "in its own antiferromagnetic order"}, "values": {"Sommerfeld coefficient": 1.47}, "minus_measured": {"Sommerfeld coefficient": 0.07}, "magnetic_order": "antiferromagnetic", "vCPU_hours": 0.87, "longest_run": "Our DFT code, PBEsol single point (16 atoms, 1,568 k-points, spin-polarised): 39 s on 16 vCPUs (AMD EPYC)"}, {"method": "revPBE's bands alone, averaged over about 0.1 eV", "program": "our DFT code", "qualified_as": {"Sommerfeld coefficient": "in its own antiferromagnetic order"}, "values": {"Sommerfeld coefficient": 1.54}, "minus_measured": {"Sommerfeld coefficient": 0.14}, "magnetic_order": "antiferromagnetic", "vCPU_hours": 1.7, "longest_run": "Our DFT code, revPBE single point (16 atoms, 1,568 k-points, spin-polarised): 2.2 min on 16 vCPUs (Intel Xeon)"}, {"method": "RPBE's bands alone, averaged over about 0.1 eV", "program": "our DFT code", "qualified_as": {"Sommerfeld coefficient": "in its own antiferromagnetic order"}, "values": {"Sommerfeld coefficient": 1.54}, "minus_measured": {"Sommerfeld coefficient": 0.14}, "magnetic_order": "antiferromagnetic", "vCPU_hours": 2.3, "longest_run": "Our DFT code, RPBE relaxation (16 atoms, 1,568 k-points, spin-polarised, 5 steps): 3.4 min on 16 vCPUs (Intel Xeon)"}], "GGAs with dispersion forces": [{"method": "BEEF-vdW's bands alone, averaged over about 0.1 eV", "program": "VASP 6.6.1", "qualified_as": {"Sommerfeld coefficient": "in its own antiferromagnetic order"}, "values": {"Sommerfeld coefficient": 1.54}, "minus_measured": {"Sommerfeld coefficient": 0.14}, "magnetic_order": "antiferromagnetic"}, {"method": "optB86b-vdW's bands alone, averaged over about 0.1 eV", "program": "VASP 6.6.1", "qualified_as": {"Sommerfeld coefficient": "in its own antiferromagnetic order"}, "values": {"Sommerfeld coefficient": 1.5}, "minus_measured": {"Sommerfeld coefficient": 0.1}, "magnetic_order": "antiferromagnetic"}, {"method": "optB88-vdW's bands alone, averaged over about 0.1 eV", "program": "VASP 6.6.1", "qualified_as": {"Sommerfeld coefficient": "in its own antiferromagnetic order"}, "values": {"Sommerfeld coefficient": 1.44}, "minus_measured": {"Sommerfeld coefficient": 0.04}, "magnetic_order": "antiferromagnetic"}, {"method": "PBE+D3's bands alone, averaged over about 0.1 eV", "program": "our DFT code", "qualified_as": {"Sommerfeld coefficient": "in its own antiferromagnetic order"}, "values": {"Sommerfeld coefficient": 1.44}, "minus_measured": {"Sommerfeld coefficient": 0.04}, "magnetic_order": "antiferromagnetic", "vCPU_hours": 1.2, "longest_run": "Our DFT code, PBE+D3 single point with band energies (16 atoms, 1,568 k-points, bands at 344 k-points, spin-polarised): 52 s on 16 vCPUs (AMD EPYC)"}, {"method": "rev-vdW-DF2's bands alone, averaged over about 0.1 eV", "program": "VASP 6.6.1", "qualified_as": {"Sommerfeld coefficient": "in its own antiferromagnetic order"}, "values": {"Sommerfeld coefficient": 1.43}, "minus_measured": {"Sommerfeld coefficient": 0.03}, "magnetic_order": "antiferromagnetic"}, {"method": "revPBE+D3's bands alone, averaged over about 0.1 eV", "program": "our DFT code", "qualified_as": {"Sommerfeld coefficient": "in its own antiferromagnetic order"}, "values": {"Sommerfeld coefficient": 1.43}, "minus_measured": {"Sommerfeld coefficient": 0.03}, "magnetic_order": "antiferromagnetic", "vCPU_hours": 1.1, "longest_run": "Our DFT code, revPBE+D3 single point with band energies (16 atoms, 1,568 k-points, bands at 344 k-points, spin-polarised): 59 s on 16 vCPUs (AMD EPYC)"}, {"method": "rVV10's bands alone, averaged over about 0.1 eV", "program": "VASP 6.6.1", "qualified_as": {"Sommerfeld coefficient": "in its own antiferromagnetic order"}, "values": {"Sommerfeld coefficient": 1.51}, "minus_measured": {"Sommerfeld coefficient": 0.11}, "magnetic_order": "antiferromagnetic"}, {"method": "vdW-DF-cx's bands alone, averaged over about 0.1 eV", "program": "VASP 6.6.1", "qualified_as": {"Sommerfeld coefficient": "in its own antiferromagnetic order"}, "values": {"Sommerfeld coefficient": 1.44}, "minus_measured": {"Sommerfeld coefficient": 0.04}, "magnetic_order": "antiferromagnetic"}, {"method": "vdW-DF2's bands alone, averaged over about 0.1 eV", "program": "VASP 6.6.1", "qualified_as": {"Sommerfeld coefficient": "in its own antiferromagnetic order"}, "values": {"Sommerfeld coefficient": 1.67}, "minus_measured": {"Sommerfeld coefficient": 0.27}, "magnetic_order": "antiferromagnetic"}, {"method": "vdW-DF3-opt2's bands alone, averaged over about 0.1 eV", "program": "VASP 6.6.1", "qualified_as": {"Sommerfeld coefficient": "in its own antiferromagnetic order"}, "values": {"Sommerfeld coefficient": 1.5}, "minus_measured": {"Sommerfeld coefficient": 0.1}, "magnetic_order": "antiferromagnetic"}], "meta-GGAs": [{"method": "LAK's bands alone, averaged over about 0.1 eV", "program": "VASP 6.6.1", "qualified_as": {"Sommerfeld coefficient": "in its own antiferromagnetic order"}, "values": {"Sommerfeld coefficient": 1.28}, "minus_measured": {"Sommerfeld coefficient": -0.12}, "magnetic_order": "antiferromagnetic"}, {"method": "MS2's bands alone, averaged over about 0.1 eV", "program": "VASP 6.6.1", "qualified_as": {"Sommerfeld coefficient": "in its own antiferromagnetic order"}, "values": {"Sommerfeld coefficient": 1.1}, "minus_measured": {"Sommerfeld coefficient": -0.3}, "magnetic_order": "antiferromagnetic"}, {"method": "revTPSS's bands alone, averaged over about 0.1 eV", "program": "VASP 6.6.1", "qualified_as": {"Sommerfeld coefficient": "in its own antiferromagnetic order"}, "values": {"Sommerfeld coefficient": 1.34}, "minus_measured": {"Sommerfeld coefficient": -0.06}, "magnetic_order": "antiferromagnetic"}, {"method": "r²SCAN's bands alone, averaged over about 0.1 eV", "program": "our DFT code", "qualified_as": {"Sommerfeld coefficient": "in its own antiferromagnetic order"}, "values": {"Sommerfeld coefficient": 1.22}, "minus_measured": {"Sommerfeld coefficient": -0.18}, "magnetic_order": "antiferromagnetic", "vCPU_hours": 1.1, "H100_GPU_hours": 0.0027, "longest_run": "Our DFT code, r²SCAN relaxation (16 atoms, 1,568 k-points, spin-polarised, 5 steps): 1.7 min on 16 vCPUs (Intel Xeon)"}, {"method": "r²SCAN's bands alone, averaged over about 0.1 eV", "program": "VASP 6.6.1", "qualified_as": {"Sommerfeld coefficient": "in its own antiferromagnetic order"}, "values": {"Sommerfeld coefficient": 1.18}, "minus_measured": {"Sommerfeld coefficient": -0.22}, "magnetic_order": "antiferromagnetic"}, {"method": "r²SCAN+D3's bands alone, averaged over about 0.1 eV", "program": "our DFT code", "qualified_as": {"Sommerfeld coefficient": "in its own antiferromagnetic order"}, "values": {"Sommerfeld coefficient": 1.2}, "minus_measured": {"Sommerfeld coefficient": -0.2}, "magnetic_order": "antiferromagnetic", "vCPU_hours": 2.0, "longest_run": "Our DFT code, r²SCAN+D3 single point (16 atoms, 1,568 k-points, spin-polarised): 1.8 min on 16 vCPUs (Intel Xeon)"}, {"method": "r²SCAN+D4's bands alone, averaged over about 0.1 eV", "program": "our DFT code", "qualified_as": {"Sommerfeld coefficient": "in its own antiferromagnetic order"}, "values": {"Sommerfeld coefficient": 1.22}, "minus_measured": {"Sommerfeld coefficient": -0.18}, "magnetic_order": "antiferromagnetic", "vCPU_hours": 1.1, "longest_run": "Our DFT code, r²SCAN+D4 single point (16 atoms, 1,568 k-points, spin-polarised): 42 s on 16 vCPUs (AMD EPYC)"}, {"method": "r²SCAN+rVV10's bands alone, averaged over about 0.1 eV", "program": "our DFT code", "qualified_as": {"Sommerfeld coefficient": "in its own antiferromagnetic order"}, "values": {"Sommerfeld coefficient": 1.19}, "minus_measured": {"Sommerfeld coefficient": -0.21}, "magnetic_order": "antiferromagnetic", "vCPU_hours": 1.6, "longest_run": "Our DFT code, r²SCAN+rVV10 relaxation (8 atoms, 3,136 k-points, spin-polarised, 5 steps): 56 s on 16 vCPUs (AMD EPYC)"}, {"method": "SCAN's bands alone, averaged over about 0.1 eV", "program": "VASP 6.6.1", "qualified_as": {"Sommerfeld coefficient": "in its own antiferromagnetic order"}, "values": {"Sommerfeld coefficient": 1.16}, "minus_measured": {"Sommerfeld coefficient": -0.24}, "magnetic_order": "antiferromagnetic"}], "functionals with a Hubbard U": [{"method": "PBE+U's bands alone, averaged over about 0.1 eV", "program": "our DFT code", "qualified_as": {"Sommerfeld coefficient": "in its own antiferromagnetic order"}, "values": {"Sommerfeld coefficient": 1.31}, "minus_measured": {"Sommerfeld coefficient": -0.09}, "magnetic_order": "antiferromagnetic", "vCPU_hours": 1.3, "longest_run": "Our DFT code, PBE+U single point with band energies (16 atoms, 1,568 k-points, bands at 348 k-points, spin-polarised): 72 s on 16 vCPUs (Intel Xeon)"}, {"method": "r²SCAN+U's bands alone, averaged over about 0.1 eV", "program": "our DFT code", "qualified_as": {"Sommerfeld coefficient": "in its own antiferromagnetic order"}, "values": {"Sommerfeld coefficient": 1.18}, "minus_measured": {"Sommerfeld coefficient": -0.22}, "magnetic_order": "antiferromagnetic", "vCPU_hours": 2.1, "longest_run": "Our DFT code, r²SCAN+U single point (16 atoms, 1,568 k-points, spin-polarised): 93 s on 16 vCPUs (Intel Xeon)"}]}, "without_a_value": [{"methods": ["OFR2 in VASP"], "why": "Our set-up doesn't run it."}]}